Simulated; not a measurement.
{"formula": "FeV2O4", "space_group": "Fd-3m", "property": "cell", "units": {"volume": "Å³ per atom", "a": "Å"}, "notes": ["The measured volume is a single paper's, mostly at room temperature, and other papers' can differ from it by 1 or 2%.", "A calculated cell leaves out zero-point and thermal expansion, unless its method names them.", "The starting structure is a measured one from the Crystallography Open Database, with 14 atoms in the primitive cell.", "The ground states with a U are in r²SCAN+U (U = 2.5 eV on Fe and 1 eV on V) and PBE+U (U = 3.5 eV on Fe and 2.4 eV on V).", "Each ground state has the lowest of a few collinear magnetic orders, which needn't be the real crystal's.", "A method without structure_from relaxed the crystal itself. Its time sums all of its runs on this crystal, with any search of magnetic orders. A method with structure_from starts from that ground state, whose runs its time leaves out, and so does one with relaxed_again_from, which then relaxes the crystal by its own method. Runs on elements and free atoms, which many crystals share, are mostly left out too. Machines differ, so like runs' times can differ severalfold. K-points are counted before symmetry."], "notes_on_several_methods": [{"methods": ["LDA", "AM05", "BLYP", "PBE", "PBEsol", "revPBE", "RPBE", "BEEF-vdW", "optB86b-vdW", "optB88-vdW", "PBE+D3", "rev-vdW-DF2", "revPBE+D3", "rVV10", "vdW-DF-cx", "vdW-DF2", "vdW-DF3-opt2"], "note": "The ground state's runs didn't search the filling of the open d or f shell, so a state of lower energy, perhaps with a gap, may have been missed."}], "caution": "Some of these results are doubtful; see the notes after them.", "measured": [{"quantity": "volume", "value": 10.79, "conditions": "at an unlisted temperature", "source": "Reuter et al., Zeitschrift für anorganische und allgemeine Chemie, 1969; COD 9012329"}, {"quantity": "a", "value": 8.453, "conditions": "at an unlisted temperature", "source": "Reuter et al., Zeitschrift für anorganische und allgemeine Chemie, 1969; COD 9012329"}], "calculated": {"the local density approximation": [{"method": "LDA", "program": "our DFT code", "values": {"volume": 9.6, "a": 8.132}, "minus_measured": {"volume": -1.19, "a": -0.321}, "volume_above_measured_percent": -11.0, "magnetic_order": "ferrimagnetic", "vCPU_hours": 0.85, "longest_run": "Our DFT code, LDA single point (14 atoms, 4×4×4 k-mesh, spin-polarised): 79 s on 4 vCPUs (Intel Xeon)"}], "GGAs": [{"method": "AM05", "program": "VASP 6.6.1", "values": {"volume": 10.19, "a": 8.294}, "minus_measured": {"volume": -0.6, "a": -0.159}, "volume_above_measured_percent": -5.5, "magnetic_order": "ferrimagnetic, undecided"}, {"method": "BLYP", "program": "our DFT code", "values": {"volume": 10.99, "a": 8.506}, "minus_measured": {"volume": 0.2, "a": 0.053}, "volume_above_measured_percent": 1.9, "magnetic_order": "ferrimagnetic", "vCPU_hours": 0.49, "longest_run": "Our DFT code, BLYP relaxation (14 atoms, 6×6×6 k-mesh, spin-polarised, 8 steps): 24 s on 16 vCPUs (Intel Xeon)"}, {"method": "PBE", "program": "our DFT code", "values": {"volume": 10.62, "a": 8.41}, "minus_measured": {"volume": -0.17, "a": -0.043}, "volume_above_measured_percent": -1.5, "magnetic_order": "ferrimagnetic", "vCPU_hours": 0.75, "longest_run": "Our DFT code, PBE single point (28 atoms, 64 k-points, spin-polarised, light settings): 25 s on 4 vCPUs (AMD EPYC)"}, {"method": "PBEsol", "program": "our DFT code", "values": {"volume": 10.17, "a": 8.288}, "minus_measured": {"volume": -0.62, "a": -0.165}, "volume_above_measured_percent": -5.7, "magnetic_order": "ferrimagnetic, undecided", "vCPU_hours": 0.78, "longest_run": "Our DFT code, PBEsol relaxation (14 atoms, 6×6×6 k-mesh, spin-polarised, 8 steps): 2.0 min on 4 vCPUs (AMD EPYC)"}, {"method": "revPBE", "program": "our DFT code", "values": {"volume": 10.86, "a": 8.473}, "minus_measured": {"volume": 0.07, "a": 0.02}, "volume_above_measured_percent": 0.7, "magnetic_order": "ferrimagnetic", "vCPU_hours": 0.5, "longest_run": "Our DFT code, revPBE single point (28 atoms, 64 k-points, spin-polarised, light settings): 42 s on 4 vCPUs (Intel Xeon)"}, {"method": "RPBE", "program": "our DFT code", "values": {"volume": 10.95, "a": 8.496}, "minus_measured": {"volume": 0.16, "a": 0.043}, "volume_above_measured_percent": 1.5, "magnetic_order": "ferrimagnetic", "vCPU_hours": 0.65, "longest_run": "Our DFT code, RPBE single point (28 atoms, 64 k-points, spin-polarised, light settings): 40 s on 4 vCPUs (Intel Xeon)"}], "GGAs with dispersion forces": [{"method": "BEEF-vdW", "program": "VASP 6.6.1", "values": {"volume": 10.85, "a": 8.469}, "minus_measured": {"volume": 0.06, "a": 0.016}, "volume_above_measured_percent": 0.6, "magnetic_order": "ferrimagnetic"}, {"method": "optB86b-vdW", "program": "VASP 6.6.1", "values": {"volume": 10.41, "a": 8.355}, "minus_measured": {"volume": -0.38, "a": -0.098}, "volume_above_measured_percent": -3.5, "magnetic_order": "ferrimagnetic, undecided"}, {"method": "optB88-vdW", "program": "VASP 6.6.1", "values": {"volume": 10.54, "a": 8.388}, "minus_measured": {"volume": -0.25, "a": -0.065}, "volume_above_measured_percent": -2.3, "magnetic_order": "ferrimagnetic"}, {"method": "PBE+D3", "program": "our DFT code", "caution": "Some of these results are doubtful; see the notes after them.", "values": {"volume": 10.38, "a": 8.345}, "minus_measured": {"volume": -0.41, "a": -0.108}, "volume_above_measured_percent": -3.8, "magnetic_order": "ferrimagnetic", "vCPU_hours": 0.94, "longest_run": "Our DFT code, PBE+D3 single point (14 atoms, 600 k-points, spin-polarised): 51 s on 16 vCPUs (AMD EPYC)"}, {"method": "rev-vdW-DF2", "program": "VASP 6.6.1", "values": {"volume": 10.42, "a": 8.358}, "minus_measured": {"volume": -0.37, "a": -0.095}, "volume_above_measured_percent": -3.3, "magnetic_order": "ferrimagnetic, undecided"}, {"method": "revPBE+D3", "program": "our DFT code", "caution": "Some of these results are doubtful; see the notes after them.", "values": {"volume": 10.37, "a": 8.343}, "minus_measured": {"volume": -0.42, "a": -0.11}, "volume_above_measured_percent": -3.8, "magnetic_order": "ferrimagnetic", "vCPU_hours": 0.73, "longest_run": "Our DFT code, revPBE+D3 relaxation (14 atoms, 7×7×7 k-mesh, spin-polarised, 10 steps): 43 s on 16 vCPUs (AMD EPYC)"}, {"method": "rVV10", "program": "VASP 6.6.1", "values": {"volume": 10.76, "a": 8.447}, "minus_measured": {"volume": -0.03, "a": -0.006}, "volume_above_measured_percent": -0.2, "magnetic_order": "ferrimagnetic"}, {"method": "vdW-DF-cx", "program": "VASP 6.6.1", "values": {"volume": 10.3, "a": 8.323}, "minus_measured": {"volume": -0.49, "a": -0.13}, "volume_above_measured_percent": -4.5, "magnetic_order": "ferrimagnetic"}, {"method": "vdW-DF2", "program": "VASP 6.6.1", "values": {"volume": 11.25, "a": 8.573}, "minus_measured": {"volume": 0.46, "a": 0.12}, "volume_above_measured_percent": 4.3, "magnetic_order": "ferrimagnetic"}, {"method": "vdW-DF3-opt2", "program": "VASP 6.6.1", "values": {"volume": 10.38, "a": 8.344}, "minus_measured": {"volume": -0.41, "a": -0.109}, "volume_above_measured_percent": -3.8, "magnetic_order": "ferrimagnetic"}], "meta-GGAs": [{"method": "LAK", "program": "VASP 6.6.1", "values": {"volume": 10.87, "a": 8.476}, "minus_measured": {"volume": 0.08, "a": 0.023}, "volume_above_measured_percent": 0.8, "magnetic_order": "antiferromagnetic, undecided"}, {"method": "r²SCAN", "program": "our DFT code", "values": {"volume": 10.5, "a": 8.377}, "minus_measured": {"volume": -0.29, "a": -0.076}, "volume_above_measured_percent": -2.7, "magnetic_order": "antiferromagnetic, undecided", "vCPU_hours": 1.7, "longest_run": "Our DFT code, r²SCAN single point (28 atoms, 64 k-points, spin-polarised, light settings): 91 s on 4 vCPUs (Intel Xeon)"}, {"method": "r²SCAN", "program": "VASP 6.6.1", "values": {"volume": 10.5, "a": 8.377}, "minus_measured": {"volume": -0.29, "a": -0.076}, "volume_above_measured_percent": -2.7, "magnetic_order": "antiferromagnetic, undecided"}, {"method": "r²SCAN+D3", "program": "our DFT code", "caution": "Some of these results are doubtful; see the notes after them.", "values": {"volume": 10.39, "a": 8.349}, "minus_measured": {"volume": -0.4, "a": -0.104}, "volume_above_measured_percent": -3.7, "magnetic_order": "antiferromagnetic, undecided", "vCPU_hours": 2.4, "longest_run": "Our DFT code, r²SCAN+D3 relaxation (14 atoms, 7×7×7 k-mesh, spin-polarised, 6 steps): 1.8 min on 16 vCPUs (Intel Xeon)"}, {"method": "r²SCAN+D4", "program": "our DFT code", "values": {"volume": 10.42, "a": 8.355}, "minus_measured": {"volume": -0.37, "a": -0.098}, "volume_above_measured_percent": -3.4, "magnetic_order": "antiferromagnetic, undecided", "vCPU_hours": 2.1, "longest_run": "Our DFT code, r²SCAN+D4 single point (14 atoms, 5×5×5 k-mesh, spin-polarised, light settings): 75 s on 4 vCPUs (Intel Xeon)"}, {"method": "r²SCAN+rVV10", "program": "our DFT code", "values": {"volume": 10.41, "a": 8.354}, "minus_measured": {"volume": -0.38, "a": -0.099}, "volume_above_measured_percent": -3.5, "magnetic_order": "antiferromagnetic, undecided", "vCPU_hours": 2.5, "longest_run": "Our DFT code, r²SCAN+rVV10 relaxation (14 atoms, 7×7×7 k-mesh, spin-polarised, 6 steps): 80 s on 16 vCPUs (AMD EPYC)"}], "functionals with a Hubbard U": [{"method": "PBE+U", "program": "our DFT code", "values": {"volume": 11.2}, "minus_measured": {"volume": 0.41}, "volume_above_measured_percent": 3.9, "magnetic_order": "ferrimagnetic", "vCPU_hours": 2.3, "longest_run": "Our DFT code, PBE+U search for the lowest filling of the orbitals (14 atoms, 16 k-points, spin-polarised, light settings): 9.1 min on 4 vCPUs (Intel Xeon)", "notes_on_the_results": {"notes": ["Its relaxed structure has space group Fddd, to within 0.1 Å."]}}, {"method": "r²SCAN+U", "program": "our DFT code", "values": {"volume": 10.88}, "minus_measured": {"volume": 0.09}, "volume_above_measured_percent": 0.9, "magnetic_order": "ferrimagnetic", "vCPU_hours": 2.8, "longest_run": "Our DFT code, r²SCAN+U single point (14 atoms, 4×4×4 k-mesh, spin-polarised): 5.8 min on 4 vCPUs (Intel Xeon)"}], "hybrid functionals": [{"method": "HSE06", "program": "our DFT code", "values": {"volume": 10.79, "a": 8.454}, "minus_measured": {"volume": 0.0, "a": 0.001}, "volume_above_measured_percent": 0.0, "magnetic_order": "ferrimagnetic, undecided", "vCPU_hours": 18, "longest_run": "Our DFT code, HSE06 relaxation (14 atoms, 4×4×4 k-mesh, spin-polarised, 8 steps): 36 min on 16 vCPUs (AMD EPYC)"}, {"method": "HSE06+D3", "program": "our DFT code", "caution": "Some of these results are doubtful; see the notes after them.", "values": {"volume": 10.49}, "minus_measured": {"volume": -0.3}, "volume_above_measured_percent": -2.7, "magnetic_order": "ferrimagnetic, undecided", "vCPU_hours": 20, "longest_run": "Our DFT code, HSE06+D3 relaxation (14 atoms, 4×4×4 k-mesh, spin-polarised, 9 steps): 38 min on 16 vCPUs (AMD EPYC)", "notes_on_the_results": {"notes": ["Its relaxed structure has space group I4_1/amd, to within 0.1 Å."]}}, {"method": "PBE0", "program": "our DFT code", "values": {"volume": 10.79, "a": 8.455}, "minus_measured": {"volume": 0.0, "a": 0.002}, "volume_above_measured_percent": 0.1, "magnetic_order": "ferrimagnetic, undecided", "vCPU_hours": 26, "longest_run": "Our DFT code, PBE0 relaxation (14 atoms, 4×4×4 k-mesh, spin-polarised, 8 steps): 60 min on 16 vCPUs (Intel Xeon)"}, {"method": "r²SCAN0", "program": "our DFT code", "values": {"volume": 10.73, "a": 8.438}, "minus_measured": {"volume": -0.06, "a": -0.015}, "volume_above_measured_percent": -0.5, "magnetic_order": "ferrimagnetic, undecided", "vCPU_hours": 28, "longest_run": "Our DFT code, r²SCAN0 relaxation (14 atoms, 4×4×4 k-mesh, spin-polarised, 8 steps): 56 min on 16 vCPUs (AMD EPYC)"}, {"method": "r²SCANh", "program": "our DFT code", "values": {"volume": 10.67}, "minus_measured": {"volume": -0.12}, "volume_above_measured_percent": -1.0, "magnetic_order": "ferrimagnetic, undecided", "vCPU_hours": 15, "longest_run": "Our DFT code, r²SCANh relaxation (14 atoms, 4×4×4 k-mesh, spin-polarised, 9 steps): 21 min on 16 vCPUs (AMD EPYC)", "notes_on_the_results": {"notes": ["Its relaxed structure has space group I4_1/amd, to within 0.1 Å."]}}]}, "without_a_value": [{"methods": ["SCAN in VASP"], "why": "Our set-up doesn't run it."}, {"methods": ["MS2 in VASP"], "why": "It gave no result. It was stopped before it finished."}, {"methods": ["OFR2 in VASP"], "why": "Our set-up doesn't run it."}], "notes_on_the_results": {"notes_on_several_methods": [{"methods": ["PBE+D3", "revPBE+D3", "r²SCAN+D3", "HSE06+D3"], "note": "D3's coefficients change steeply with this crystal's size, which may have given it a false cell, energy, modulus or magnetic order."}]}}